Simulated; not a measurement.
{"formula": "ZnO", "space_group": "P6_3mc", "property": "permittivity and refractive index", "units": {}, "notes": ["A static permittivity can change greatly with temperature where a phonon is soft.", "An index that is measured with visible or near-infrared light lies above its long-wavelength limit, and the more so the nearer the light is to the gap.", "The starting structure is a measured one from the Crystallography Open Database, with 4 atoms in the primitive cell.", "A method without structure_from relaxed the crystal itself. Its time sums all of its runs on this crystal, with any search of magnetic orders. A method with structure_from starts from that ground state, whose runs its time leaves out, and so does one with relaxed_again_from, which then relaxes the crystal by its own method. Runs on elements and free atoms, which many crystals share, are mostly left out too. Machines differ, so like runs' times can differ severalfold. K-points are counted before symmetry."], "caution": "Some of these results are doubtful; see the notes after them.", "measured": [{"quantity": "static permittivity along c", "value": 8.49, "conditions": "along c, by spectroscopic ellipsometry", "source": "quoted by Galdámez-Martinez et al., Nanomaterials, 2020"}, {"quantity": "static permittivity in the basal plane", "value": 7.4, "conditions": "in the basal plane, by spectroscopic ellipsometry", "source": "quoted by Galdámez-Martinez et al., Nanomaterials, 2020"}, {"quantity": "electronic permittivity along c", "value": 3.72, "conditions": "along c, by spectroscopic ellipsometry", "source": "quoted by Galdámez-Martinez et al., Nanomaterials, 2020"}, {"quantity": "electronic permittivity in the basal plane", "value": 3.68, "conditions": "in the basal plane, by spectroscopic ellipsometry", "source": "quoted by Galdámez-Martinez et al., Nanomaterials, 2020"}, {"quantity": "refractive index along c", "value": 1.933, "conditions": "for light of 2,000 nm polarised along c, by minimum deviation in a prism, on a single crystal", "source": "Bond, Journal of Applied Physics, 1965"}, {"quantity": "refractive index in the basal plane", "value": 1.92, "conditions": "for light of 2,000 nm polarised in the basal plane, by minimum deviation in a prism, on a single crystal", "source": "Bond, Journal of Applied Physics, 1965"}], "calculated": {"the local density approximation": [{"method": "LDA", "program": "our DFT code", "structure_from": "LDA", "calculation": "the dielectric response", "qualified_as": {"refractive index along c": "of the electrons alone, at long wavelengths", "refractive index in the basal plane": "of the electrons alone, at long wavelengths"}, "caution": "Some of these results are doubtful; see the notes after them.", "values": {"static permittivity along c": 10.2, "static permittivity in the basal plane": 9.42, "electronic permittivity along c": 5.12, "electronic permittivity in the basal plane": 5.07, "refractive index along c": 2.26, "refractive index in the basal plane": 2.25}, "minus_measured": {"static permittivity along c": 1.7, "static permittivity in the basal plane": 2.02, "electronic permittivity along c": 1.4, "electronic permittivity in the basal plane": 1.39, "refractive index along c": 0.33, "refractive index in the basal plane": 0.33}, "vCPU_hours": 0.073, "longest_run": "Our DFT code, LDA DFPT Γ-point phonons, permittivity and Born charges with their ground state (4 atoms, 600 k-points, 1,152-point non-uniform k-mesh for the field's response in a reduced basis): 66 s on 4 vCPUs (Intel Xeon)", "notes_on_the_results": {"notes": ["In LDA, whose gaps are usually too narrow, the least direct gap is only 0.80 eV, so the index and the figures that follow from it may be too large."]}}], "GGAs": [{"method": "BLYP", "program": "our DFT code", "structure_from": "BLYP", "calculation": "the dielectric response", "qualified_as": {"refractive index along c": "of the electrons alone, at long wavelengths", "refractive index in the basal plane": "of the electrons alone, at long wavelengths"}, "caution": "Some of these results are doubtful; see the notes after them.", "values": {"static permittivity along c": 11.8, "static permittivity in the basal plane": 10.7, "electronic permittivity along c": 5.09, "electronic permittivity in the basal plane": 5.03, "refractive index along c": 2.26, "refractive index in the basal plane": 2.24}, "minus_measured": {"static permittivity along c": 3.3, "static permittivity in the basal plane": 3.3, "electronic permittivity along c": 1.37, "electronic permittivity in the basal plane": 1.35, "refractive index along c": 0.33, "refractive index in the basal plane": 0.32}, "vCPU_hours": 0.14, "longest_run": "Our DFT code, BLYP DFPT Γ-point phonons, permittivity and Born charges with their ground state (4 atoms, 600 k-points, 1,568-point non-uniform k-mesh for the field's response in a reduced basis): 2.1 min on 4 vCPUs (Intel Xeon)", "notes_on_the_results": {"notes": ["In BLYP, whose gaps are usually too narrow, the least direct gap is only 0.82 eV, so the index and the figures that follow from it may be too large."]}}, {"method": "PBE", "program": "our DFT code", "structure_from": "PBE", "calculation": "the dielectric response", "qualified_as": {"refractive index along c": "of the electrons alone, at long wavelengths", "refractive index in the basal plane": "of the electrons alone, at long wavelengths"}, "caution": "Some of these results are doubtful; see the notes after them.", "values": {"static permittivity along c": 11.5, "static permittivity in the basal plane": 10.5, "electronic permittivity along c": 5.27, "electronic permittivity in the basal plane": 5.21, "refractive index along c": 2.3, "refractive index in the basal plane": 2.28}, "minus_measured": {"static permittivity along c": 3.0, "static permittivity in the basal plane": 3.1, "electronic permittivity along c": 1.55, "electronic permittivity in the basal plane": 1.53, "refractive index along c": 0.37, "refractive index in the basal plane": 0.36}, "vCPU_hours": 0.079, "longest_run": "Our DFT code, PBE DFPT Γ-point phonons, permittivity and Born charges with their ground state (4 atoms, 847 k-points, 3,240-point non-uniform k-mesh for the field's response in a reduced basis): 71 s on 4 vCPUs (Intel Xeon)", "notes_on_the_results": {"notes": ["In PBE, whose gaps are usually too narrow, the least direct gap is only 0.75 eV, so the index and the figures that follow from it may be too large."]}}, {"method": "PBEsol", "program": "our DFT code", "structure_from": "PBEsol", "calculation": "the dielectric response", "qualified_as": {"refractive index along c": "of the electrons alone, at long wavelengths", "refractive index in the basal plane": "of the electrons alone, at long wavelengths"}, "caution": "Some of these results are doubtful; see the notes after them.", "values": {"static permittivity along c": 10.9, "static permittivity in the basal plane": 10.1, "electronic permittivity along c": 5.34, "electronic permittivity in the basal plane": 5.3, "refractive index along c": 2.31, "refractive index in the basal plane": 2.3}, "minus_measured": {"static permittivity along c": 2.4, "static permittivity in the basal plane": 2.7, "electronic permittivity along c": 1.62, "electronic permittivity in the basal plane": 1.62, "refractive index along c": 0.38, "refractive index in the basal plane": 0.38}, "vCPU_hours": 0.094, "longest_run": "Our DFT code, PBEsol DFPT Γ-point phonons, permittivity and Born charges with their ground state (4 atoms, 1,008 k-points, 3,240-point non-uniform k-mesh for the field's response in a reduced basis): 85 s on 4 vCPUs (Intel Xeon)", "notes_on_the_results": {"notes": ["In PBEsol, whose gaps are usually too narrow, the least direct gap is only 0.71 eV, so the index and the figures that follow from it may be too large."]}}, {"method": "PBEsol", "program": "our DFT code", "structure_from": "r²SCAN", "calculation": "the electrons' response", "qualified_as": {"electronic permittivity along c": "on the structure from r²SCAN", "electronic permittivity in the basal plane": "on the structure from r²SCAN", "refractive index along c": "on the structure from r²SCAN, of the electrons alone, at long wavelengths", "refractive index in the basal plane": "on the structure from r²SCAN, of the electrons alone, at long wavelengths"}, "values": {"electronic permittivity along c": 5.35, "electronic permittivity in the basal plane": 5.31, "refractive index along c": 2.31, "refractive index in the basal plane": 2.3}, "minus_measured": {"electronic permittivity along c": 1.63, "electronic permittivity in the basal plane": 1.63, "refractive index along c": 0.38, "refractive index in the basal plane": 0.38}, "vCPU_hours": 0.052, "longest_run": "Our DFT code, PBEsol DFPT permittivity and Born charges with their ground state (4 atoms, 600 k-points, 1,568-point non-uniform k-mesh for the field's response in a reduced basis): 45 s on 4 vCPUs (Intel Xeon)"}, {"method": "revPBE", "program": "our DFT code", "structure_from": "revPBE", "calculation": "the dielectric response", "qualified_as": {"refractive index along c": "of the electrons alone, at long wavelengths", "refractive index in the basal plane": "of the electrons alone, at long wavelengths"}, "caution": "Some of these results are doubtful; see the notes after them.", "values": {"static permittivity along c": 11.9, "static permittivity in the basal plane": 10.8, "electronic permittivity along c": 5.2, "electronic permittivity in the basal plane": 5.13, "refractive index along c": 2.28, "refractive index in the basal plane": 2.27}, "minus_measured": {"static permittivity along c": 3.4, "static permittivity in the basal plane": 3.4, "electronic permittivity along c": 1.48, "electronic permittivity in the basal plane": 1.45, "refractive index along c": 0.35, "refractive index in the basal plane": 0.35}, "vCPU_hours": 0.31, "longest_run": "Our DFT code, revPBE DFPT Γ-point phonons, permittivity and Born charges with their ground state (4 atoms, 847 k-points, 3,240-point k-mesh for the field's response in a reduced basis): 4.6 min on 4 vCPUs (Intel Xeon)", "notes_on_the_results": {"notes": ["In revPBE, whose gaps are usually too narrow, the least direct gap is only 0.79 eV, so the index and the figures that follow from it may be too large."]}}, {"method": "RPBE", "program": "our DFT code", "structure_from": "RPBE", "calculation": "the dielectric response", "qualified_as": {"refractive index along c": "of the electrons alone, at long wavelengths", "refractive index in the basal plane": "of the electrons alone, at long wavelengths"}, "caution": "Some of these results are doubtful; see the notes after them.", "values": {"static permittivity along c": 12.1, "static permittivity in the basal plane": 10.9, "electronic permittivity along c": 5.18, "electronic permittivity in the basal plane": 5.1, "refractive index along c": 2.28, "refractive index in the basal plane": 2.26}, "minus_measured": {"static permittivity along c": 3.6, "static permittivity in the basal plane": 3.5, "electronic permittivity along c": 1.46, "electronic permittivity in the basal plane": 1.42, "refractive index along c": 0.35, "refractive index in the basal plane": 0.34}, "vCPU_hours": 0.23, "longest_run": "Our DFT code, RPBE DFPT Γ-point phonons, permittivity and Born charges with their ground state (4 atoms, 600 k-points, 1,568-point non-uniform k-mesh for the field's response in a reduced basis): 3.4 min on 4 vCPUs (Intel Xeon)", "notes_on_the_results": {"notes": ["In RPBE, whose gaps are usually too narrow, the least direct gap is only 0.80 eV, so the index and the figures that follow from it may be too large."]}}], "GGAs with dispersion forces": [{"method": "PBE+D3", "program": "our DFT code", "structure_from": "PBE+D3", "calculation": "the dielectric response", "qualified_as": {"refractive index along c": "of the electrons alone, at long wavelengths", "refractive index in the basal plane": "of the electrons alone, at long wavelengths"}, "caution": "Some of these results are doubtful; see the notes after them.", "values": {"static permittivity along c": 10.9, "static permittivity in the basal plane": 10.0, "electronic permittivity along c": 5.19, "electronic permittivity in the basal plane": 5.13, "refractive index along c": 2.28, "refractive index in the basal plane": 2.26}, "minus_measured": {"static permittivity along c": 2.4, "static permittivity in the basal plane": 2.6, "electronic permittivity along c": 1.47, "electronic permittivity in the basal plane": 1.45, "refractive index along c": 0.35, "refractive index in the basal plane": 0.34}, "vCPU_hours": 0.086, "longest_run": "Our DFT code, PBE+D3 DFPT Γ-point phonons, permittivity and Born charges with their ground state (4 atoms, 1,008 k-points, 3,240-point non-uniform k-mesh for the field's response in a reduced basis): 77 s on 4 vCPUs (Intel Xeon)", "notes_on_the_results": {"notes": ["In PBE+D3, whose gaps are usually too narrow, the least direct gap is only 0.78 eV, so the index and the figures that follow from it may be too large."]}}, {"method": "revPBE+D3", "program": "our DFT code", "structure_from": "revPBE+D3", "calculation": "the dielectric response", "qualified_as": {"refractive index along c": "of the electrons alone, at long wavelengths", "refractive index in the basal plane": "of the electrons alone, at long wavelengths"}, "caution": "Some of these results are doubtful; see the notes after them.", "values": {"static permittivity along c": 10.7, "static permittivity in the basal plane": 9.83, "electronic permittivity along c": 5.06, "electronic permittivity in the basal plane": 4.99, "refractive index along c": 2.25, "refractive index in the basal plane": 2.23}, "minus_measured": {"static permittivity along c": 2.2, "static permittivity in the basal plane": 2.43, "electronic permittivity along c": 1.34, "electronic permittivity in the basal plane": 1.31, "refractive index along c": 0.32, "refractive index in the basal plane": 0.31}, "vCPU_hours": 0.084, "longest_run": "Our DFT code, revPBE+D3 DFPT Γ-point phonons, permittivity and Born charges with their ground state (4 atoms, 600 k-points, 1,568-point non-uniform k-mesh for the field's response in a reduced basis): 76 s on 4 vCPUs (Intel Xeon)", "notes_on_the_results": {"notes": ["In revPBE+D3, whose gaps are usually too narrow, the least direct gap is only 0.85 eV, so the index and the figures that follow from it may be too large."]}}], "meta-GGAs": [{"method": "r²SCAN", "program": "our DFT code", "structure_from": "r²SCAN", "calculation": "the dielectric response", "qualified_as": {"refractive index along c": "of the electrons alone, at long wavelengths", "refractive index in the basal plane": "of the electrons alone, at long wavelengths"}, "caution": "Some of these results are doubtful; see the notes after them.", "values": {"static permittivity along c": 9.69, "static permittivity in the basal plane": 8.82, "electronic permittivity along c": 4.41, "electronic permittivity in the basal plane": 4.35, "refractive index along c": 2.1, "refractive index in the basal plane": 2.09}, "minus_measured": {"static permittivity along c": 1.2, "static permittivity in the basal plane": 1.42, "electronic permittivity along c": 0.69, "electronic permittivity in the basal plane": 0.67, "refractive index along c": 0.17, "refractive index in the basal plane": 0.17}, "vCPU_hours": 0.13, "longest_run": "Our DFT code, r²SCAN DFPT Γ-point phonons, permittivity and Born charges with their ground state (4 atoms, 600 k-points, 1,568-point k-mesh for the field's response in a reduced basis, 3,240-point k-mesh for the sum of the electric susceptibility): 2.0 min on 4 vCPUs (Intel Xeon)", "notes_on_the_results": {"notes": ["In r²SCAN, whose gaps are usually too narrow, the least direct gap is only 1.24 eV, so the index and the figures that follow from it may be too large."]}}, {"method": "r²SCAN", "program": "VASP 6.6.1", "structure_from": "r²SCAN", "calculation": "the dielectric response", "qualified_as": {"refractive index along c": "of the electrons alone, at long wavelengths", "refractive index in the basal plane": "of the electrons alone, at long wavelengths"}, "notes": ["VASP calculated the response to a field from finite fields, and the vibrations at Γ from displacements in r²SCAN, for the crystal as our DFT code relaxed it."], "values": {"static permittivity along c": 9.5, "static permittivity in the basal plane": 8.71, "electronic permittivity along c": 4.35, "electronic permittivity in the basal plane": 4.29, "refractive index along c": 2.09, "refractive index in the basal plane": 2.07}, "minus_measured": {"static permittivity along c": 1.01, "static permittivity in the basal plane": 1.31, "electronic permittivity along c": 0.63, "electronic permittivity in the basal plane": 0.61, "refractive index along c": 0.16, "refractive index in the basal plane": 0.15}}, {"method": "r²SCAN", "program": "our DFT code", "structure_from": "r²SCAN+rVV10", "calculation": "the dielectric response", "qualified_as": {"refractive index along c": "of the electrons alone, at long wavelengths", "refractive index in the basal plane": "of the electrons alone, at long wavelengths"}, "caution": "Some of these results are doubtful; see the notes after them.", "values": {"electronic permittivity along c": 4.39, "electronic permittivity in the basal plane": 4.33, "refractive index along c": 2.1, "refractive index in the basal plane": 2.08}, "minus_measured": {"electronic permittivity along c": 0.67, "electronic permittivity in the basal plane": 0.65, "refractive index along c": 0.17, "refractive index in the basal plane": 0.16}, "vCPU_hours": 0.4, "longest_run": "Our DFT code, r²SCAN DFPT permittivity and Born charges with their ground state (4 atoms, 600 k-points, 1,152-point k-mesh for the field's response in a reduced basis): 1.7 min on 4 vCPUs (Intel Xeon)", "time_is_shared_with": ["r²SCAN+rVV10"], "notes_on_the_results": {"notes": ["In r²SCAN, whose gaps are usually too narrow, the least direct gap is only 1.19 eV, so the index and the figures that follow from it may be too large."]}}, {"method": "r²SCAN", "program": "our DFT code", "structure_from": "r²SCAN+D4", "calculation": "the dielectric response", "qualified_as": {"refractive index along c": "of the electrons alone, at long wavelengths", "refractive index in the basal plane": "of the electrons alone, at long wavelengths"}, "caution": "Some of these results are doubtful; see the notes after them.", "values": {"electronic permittivity along c": 4.39, "electronic permittivity in the basal plane": 4.33, "refractive index along c": 2.1, "refractive index in the basal plane": 2.08}, "minus_measured": {"electronic permittivity along c": 0.67, "electronic permittivity in the basal plane": 0.65, "refractive index along c": 0.17, "refractive index in the basal plane": 0.16}, "vCPU_hours": 0.2, "longest_run": "Our DFT code, r²SCAN DFPT permittivity and Born charges with their ground state (4 atoms, 600 k-points, 1,152-point k-mesh for the field's response in a reduced basis): 1.8 min on 4 vCPUs (Intel Xeon)", "time_is_shared_with": ["r²SCAN+D4"], "notes_on_the_results": {"notes": ["In r²SCAN, whose gaps are usually too narrow, the least direct gap is only 1.25 eV, so the index and the figures that follow from it may be too large."]}}, {"method": "r²SCAN with independent particles and r²SCAN's gap", "program": "our DFT code", "structure_from": "r²SCAN", "calculation": "an absorption spectrum", "qualified_as": {"electronic permittivity": "a mean over directions", "refractive index": "at long wavelengths; a mean over directions"}, "values": {"electronic permittivity": 4.37, "refractive index": 2.09}, "vCPU_hours": 0.039, "longest_run": "Our DFT code, r²SCAN single point with independent-particle optics (4 atoms, 486 k-points, 12 empty bands): 26 s on 4 vCPUs (Intel Xeon)"}, {"method": "r²SCAN+D3", "program": "our DFT code", "structure_from": "r²SCAN+D3", "calculation": "the dielectric response", "qualified_as": {"refractive index along c": "of the electrons alone, at long wavelengths", "refractive index in the basal plane": "of the electrons alone, at long wavelengths"}, "caution": "Some of these results are doubtful; see the notes after them.", "values": {"static permittivity along c": 9.49, "static permittivity in the basal plane": 8.64, "electronic permittivity along c": 4.39, "electronic permittivity in the basal plane": 4.33, "refractive index along c": 2.1, "refractive index in the basal plane": 2.08}, "minus_measured": {"static permittivity along c": 1.0, "static permittivity in the basal plane": 1.24, "electronic permittivity along c": 0.67, "electronic permittivity in the basal plane": 0.65, "refractive index along c": 0.17, "refractive index in the basal plane": 0.16}, "vCPU_hours": 0.28, "longest_run": "Our DFT code, r²SCAN+D3 DFPT Γ-point phonons, permittivity and Born charges with their ground state (4 atoms, 600 k-points, 1,152-point k-mesh for the field's response in a reduced basis): 4.2 min on 4 vCPUs (Intel Xeon)", "notes_on_the_results": {"notes": ["In r²SCAN+D3, whose gaps are usually too narrow, the least direct gap is only 1.25 eV, so the index and the figures that follow from it may be too large."]}}, {"method": "r²SCAN+D4", "program": "our DFT code", "structure_from": "r²SCAN+D4", "calculation": "the dielectric response", "caution": "Some of these results are doubtful; see the notes after them.", "values": {"static permittivity along c": 9.53, "static permittivity in the basal plane": 8.68}, "minus_measured": {"static permittivity along c": 1.04, "static permittivity in the basal plane": 1.28}, "vCPU_hours": 0.2, "longest_run": "Our DFT code, r²SCAN DFPT permittivity and Born charges with their ground state (4 atoms, 600 k-points, 1,152-point k-mesh for the field's response in a reduced basis): 1.8 min on 4 vCPUs (Intel Xeon)", "time_is_shared_with": ["r²SCAN"], "notes_on_the_results": {"notes": ["In r²SCAN, whose gaps are usually too narrow, the least direct gap is only 1.25 eV, so the index and the figures that follow from it may be too large."]}}, {"method": "r²SCAN+rVV10", "program": "our DFT code", "structure_from": "r²SCAN+rVV10", "calculation": "the dielectric response", "caution": "Some of these results are doubtful; see the notes after them.", "values": {"static permittivity along c": 9.49, "static permittivity in the basal plane": 8.65}, "minus_measured": {"static permittivity along c": 1.0, "static permittivity in the basal plane": 1.25}, "vCPU_hours": 0.4, "longest_run": "Our DFT code, r²SCAN DFPT permittivity and Born charges with their ground state (4 atoms, 600 k-points, 1,152-point k-mesh for the field's response in a reduced basis): 1.7 min on 4 vCPUs (Intel Xeon)", "time_is_shared_with": ["r²SCAN"], "notes_on_the_results": {"notes": ["In r²SCAN, whose gaps are usually too narrow, the least direct gap is only 1.19 eV, so the index and the figures that follow from it may be too large."]}}], "hybrid functionals": [{"method": "B3LYP", "program": "our DFT code", "structure_from": "B3LYP", "calculation": "the dielectric response", "qualified_as": {"refractive index along c": "of the electrons alone, at long wavelengths", "refractive index in the basal plane": "of the electrons alone, at long wavelengths"}, "values": {"static permittivity along c": 9.45, "static permittivity in the basal plane": 8.47, "electronic permittivity along c": 3.82, "electronic permittivity in the basal plane": 3.76, "refractive index along c": 1.95, "refractive index in the basal plane": 1.94}, "minus_measured": {"static permittivity along c": 0.96, "static permittivity in the basal plane": 1.07, "electronic permittivity along c": 0.1, "electronic permittivity in the basal plane": 0.08, "refractive index along c": 0.02, "refractive index in the basal plane": 0.02}, "vCPU_hours": 3.0, "longest_run": "Our DFT code, B3LYP DFPT permittivity and Born charges with their ground state (4 atoms, 847 k-points): 3.9 min on 32 vCPUs (Intel Xeon)"}, {"method": "HSE06", "program": "our DFT code", "structure_from": "HSE06", "calculation": "the dielectric response", "qualified_as": {"refractive index along c": "of the electrons alone, at long wavelengths", "refractive index in the basal plane": "of the electrons alone, at long wavelengths"}, "values": {"static permittivity along c": 9.03, "static permittivity in the basal plane": 8.13, "electronic permittivity along c": 3.78, "electronic permittivity in the basal plane": 3.72, "refractive index along c": 1.94, "refractive index in the basal plane": 1.93}, "minus_measured": {"static permittivity along c": 0.54, "static permittivity in the basal plane": 0.73, "electronic permittivity along c": 0.06, "electronic permittivity in the basal plane": 0.04, "refractive index along c": 0.01, "refractive index in the basal plane": 0.01}, "vCPU_hours": 1.9, "longest_run": "Our DFT code, HSE06 DFPT Γ-point phonons with their ground state (4 atoms, 600 k-points): 4.7 min on 16 vCPUs (Intel Xeon)"}, {"method": "HSE06", "program": "our DFT code", "structure_from": "r²SCAN", "calculation": "the electrons' response", "qualified_as": {"electronic permittivity along c": "on the structure from r²SCAN", "electronic permittivity in the basal plane": "on the structure from r²SCAN", "refractive index along c": "on the structure from r²SCAN, of the electrons alone, at long wavelengths", "refractive index in the basal plane": "on the structure from r²SCAN, of the electrons alone, at long wavelengths"}, "values": {"electronic permittivity along c": 3.78, "electronic permittivity in the basal plane": 3.71, "refractive index along c": 1.94, "refractive index in the basal plane": 1.93}, "minus_measured": {"electronic permittivity along c": 0.06, "electronic permittivity in the basal plane": 0.03, "refractive index along c": 0.01, "refractive index in the basal plane": 0.01}, "vCPU_hours": 0.63, "longest_run": "Our DFT code, HSE06 DFPT permittivity and Born charges with their ground state (4 atoms, 245 k-points, 384-point k-mesh for the field's response in a reduced basis, 48-point k-mesh for the exact exchange in that response): 1.8 min on 16 vCPUs (Intel Xeon)"}, {"method": "HSE06+D3", "program": "our DFT code", "structure_from": "HSE06+D3", "calculation": "the dielectric response", "qualified_as": {"refractive index along c": "of the electrons alone, at long wavelengths", "refractive index in the basal plane": "of the electrons alone, at long wavelengths"}, "values": {"static permittivity along c": 8.6, "static permittivity in the basal plane": 7.77, "electronic permittivity along c": 3.76, "electronic permittivity in the basal plane": 3.71, "refractive index along c": 1.94, "refractive index in the basal plane": 1.93}, "minus_measured": {"static permittivity along c": 0.11, "static permittivity in the basal plane": 0.37, "electronic permittivity along c": 0.04, "electronic permittivity in the basal plane": 0.03, "refractive index along c": 0.01, "refractive index in the basal plane": 0.01}, "vCPU_hours": 1.7, "longest_run": "Our DFT code, HSE06 DFPT permittivity and Born charges with their ground state (4 atoms, 245 k-points, 384-point k-mesh for the field's response in a reduced basis, 48-point k-mesh for the exact exchange in that response): 4.4 min on 16 vCPUs (Intel Xeon)"}, {"method": "HSEsol", "program": "our DFT code", "structure_from": "HSEsol", "calculation": "the dielectric response", "qualified_as": {"refractive index along c": "of the electrons alone, at long wavelengths", "refractive index in the basal plane": "of the electrons alone, at long wavelengths"}, "values": {"static permittivity along c": 8.66, "static permittivity in the basal plane": 7.83, "electronic permittivity along c": 3.82, "electronic permittivity in the basal plane": 3.76, "refractive index along c": 1.95, "refractive index in the basal plane": 1.94}, "minus_measured": {"static permittivity along c": 0.17, "static permittivity in the basal plane": 0.43, "electronic permittivity along c": 0.1, "electronic permittivity in the basal plane": 0.08, "refractive index along c": 0.02, "refractive index in the basal plane": 0.02}, "vCPU_hours": 2.1, "longest_run": "Our DFT code, HSEsol DFPT Γ-point phonons with their ground state (4 atoms, 600 k-points): 5.2 min on 16 vCPUs (Intel Xeon)"}, {"method": "PBE0", "program": "our DFT code", "structure_from": "PBE0", "calculation": "the dielectric response", "qualified_as": {"refractive index along c": "of the electrons alone, at long wavelengths", "refractive index in the basal plane": "of the electrons alone, at long wavelengths"}, "values": {"static permittivity along c": 8.96, "static permittivity in the basal plane": 8.07, "electronic permittivity along c": 3.76, "electronic permittivity in the basal plane": 3.7, "refractive index along c": 1.94, "refractive index in the basal plane": 1.92}, "minus_measured": {"static permittivity along c": 0.47, "static permittivity in the basal plane": 0.67, "electronic permittivity along c": 0.04, "electronic permittivity in the basal plane": 0.02, "refractive index along c": 0.01, "refractive index in the basal plane": 0.0}, "vCPU_hours": 3.4, "longest_run": "Our DFT code, PBE0 DFPT permittivity and Born charges with their ground state (4 atoms, 847 k-points): 7.9 min on 16 vCPUs (Intel Xeon)"}, {"method": "r²SCAN with independent particles and HSE06's gap", "program": "our DFT code", "structure_from": "r²SCAN", "calculation": "an absorption spectrum", "qualified_as": {"electronic permittivity": "a mean over directions"}, "values": {"electronic permittivity": 3.77}, "vCPU_hours": 0.073, "longest_run": "Our DFT code, r²SCAN single point with independent-particle optics (4 atoms, 486 k-points, 12 empty bands): 29 s on 4 vCPUs (Intel Xeon)", "time_is_shared_with": ["r²SCAN with independent particles and HSE06's gap, at 589 nm", "r²SCAN with independent particles and HSE06's gap, at long wavelengths"]}, {"method": "r²SCAN with independent particles and HSE06's gap, at 589 nm", "program": "our DFT code", "structure_from": "r²SCAN", "calculation": "an absorption spectrum", "qualified_as": {"refractive index": "a mean over directions; not at the measured wavelength"}, "values": {"refractive index": 2.05}, "vCPU_hours": 0.073, "longest_run": "Our DFT code, r²SCAN single point with independent-particle optics (4 atoms, 486 k-points, 12 empty bands): 29 s on 4 vCPUs (Intel Xeon)", "time_is_shared_with": ["r²SCAN with independent particles and HSE06's gap", "r²SCAN with independent particles and HSE06's gap, at long wavelengths"]}, {"method": "r²SCAN with independent particles and HSE06's gap, at long wavelengths", "program": "our DFT code", "structure_from": "r²SCAN", "calculation": "an absorption spectrum", "qualified_as": {"refractive index": "a mean over directions"}, "values": {"refractive index": 1.94}, "vCPU_hours": 0.073, "longest_run": "Our DFT code, r²SCAN single point with independent-particle optics (4 atoms, 486 k-points, 12 empty bands): 29 s on 4 vCPUs (Intel Xeon)", "time_is_shared_with": ["r²SCAN with independent particles and HSE06's gap", "r²SCAN with independent particles and HSE06's gap, at 589 nm"]}, {"method": "r²SCAN0", "program": "our DFT code", "structure_from": "r²SCAN0", "calculation": "the dielectric response", "qualified_as": {"refractive index along c": "of the electrons alone, at long wavelengths", "refractive index in the basal plane": "of the electrons alone, at long wavelengths"}, "values": {"static permittivity along c": 8.31, "static permittivity in the basal plane": 7.5, "electronic permittivity along c": 3.57, "electronic permittivity in the basal plane": 3.51, "refractive index along c": 1.89, "refractive index in the basal plane": 1.87}, "minus_measured": {"static permittivity along c": -0.18, "static permittivity in the basal plane": 0.1, "electronic permittivity along c": -0.15, "electronic permittivity in the basal plane": -0.17, "refractive index along c": -0.04, "refractive index in the basal plane": -0.05}, "vCPU_hours": 1.3, "longest_run": "Our DFT code, r²SCAN0 DFPT Γ-point phonons with their ground state (4 atoms, 600 k-points): 2.5 min on 16 vCPUs (Intel Xeon)"}, {"method": "r²SCANh", "program": "our DFT code", "structure_from": "r²SCANh", "calculation": "the dielectric response", "qualified_as": {"refractive index along c": "of the electrons alone, at long wavelengths", "refractive index in the basal plane": "of the electrons alone, at long wavelengths"}, "values": {"static permittivity along c": 8.97, "static permittivity in the basal plane": 8.13, "electronic permittivity along c": 3.95, "electronic permittivity in the basal plane": 3.89, "refractive index along c": 1.99, "refractive index in the basal plane": 1.97}, "minus_measured": {"static permittivity along c": 0.48, "static permittivity in the basal plane": 0.73, "electronic permittivity along c": 0.23, "electronic permittivity in the basal plane": 0.21, "refractive index along c": 0.06, "refractive index in the basal plane": 0.05}, "vCPU_hours": 1.7, "longest_run": "Our DFT code, r²SCANh DFPT permittivity and Born charges with their ground state (4 atoms, 847 k-points): 3.3 min on 16 vCPUs (Intel Xeon)"}], "GW and the Bethe–Salpeter equation": [{"method": "r²SCAN with independent particles and G₀W₀'s gap", "program": "our DFT code", "structure_from": "r²SCAN", "calculation": "an absorption spectrum", "qualified_as": {"electronic permittivity": "a mean over directions"}, "values": {"electronic permittivity": 3.59}, "vCPU_hours": 1.2, "longest_run": "Our DFT code, G₀W₀@r²SCAN quasiparticle energies with their ground state (4 atoms, 384 k-points, 125 bands, 100 eV screening cutoff): 10 min on 4 vCPUs (Intel Xeon)", "time_is_shared_with": ["r²SCAN with independent particles and G₀W₀'s gap, at 589 nm", "r²SCAN with independent particles and G₀W₀'s gap, at long wavelengths"], "notes_on_the_results": {"notes": ["The compact d levels of Zn converge very slowly with the basis in GW, so where they form a band edge, the gap rests on our DFT code's correction for that basis, and may be off by a few tenths of an eV. But its accuracy isn't established for Zn, where the error may be larger.", "The self-energy's off-diagonal terms, which G₀W₀ usually leaves out, are included here. They change its band gap by −0.12 eV, and that figure may be off by an amount that isn't measured for this crystal."]}}, {"method": "r²SCAN with independent particles and G₀W₀'s gap, at 589 nm", "program": "our DFT code", "structure_from": "r²SCAN", "calculation": "an absorption spectrum", "qualified_as": {"refractive index": "a mean over directions; not at the measured wavelength"}, "notes": ["A shift to G₀W₀'s gap, with no excitons to draw the absorption back down, tends to make the index and its dispersion too low, most where the gap is wide."], "values": {"refractive index": 1.96}, "vCPU_hours": 1.2, "longest_run": "Our DFT code, G₀W₀@r²SCAN quasiparticle energies with their ground state (4 atoms, 384 k-points, 125 bands, 100 eV screening cutoff): 10 min on 4 vCPUs (Intel Xeon)", "time_is_shared_with": ["r²SCAN with independent particles and G₀W₀'s gap", "r²SCAN with independent particles and G₀W₀'s gap, at long wavelengths"], "notes_on_the_results": {"notes": ["The compact d levels of Zn converge very slowly with the basis in GW, so where they form a band edge, the gap rests on our DFT code's correction for that basis, and may be off by a few tenths of an eV. But its accuracy isn't established for Zn, where the error may be larger.", "The self-energy's off-diagonal terms, which G₀W₀ usually leaves out, are included here. They change its band gap by −0.12 eV, and that figure may be off by an amount that isn't measured for this crystal."]}}, {"method": "r²SCAN with independent particles and G₀W₀'s gap, at long wavelengths", "program": "our DFT code", "structure_from": "r²SCAN", "calculation": "an absorption spectrum", "qualified_as": {"refractive index": "a mean over directions"}, "notes": ["A shift to G₀W₀'s gap, with no excitons to draw the absorption back down, tends to make the index and its dispersion too low, most where the gap is wide."], "values": {"refractive index": 1.89}, "vCPU_hours": 1.2, "longest_run": "Our DFT code, G₀W₀@r²SCAN quasiparticle energies with their ground state (4 atoms, 384 k-points, 125 bands, 100 eV screening cutoff): 10 min on 4 vCPUs (Intel Xeon)", "time_is_shared_with": ["r²SCAN with independent particles and G₀W₀'s gap", "r²SCAN with independent particles and G₀W₀'s gap, at 589 nm"], "notes_on_the_results": {"notes": ["The compact d levels of Zn converge very slowly with the basis in GW, so where they form a band edge, the gap rests on our DFT code's correction for that basis, and may be off by a few tenths of an eV. But its accuracy isn't established for Zn, where the error may be larger.", "The self-energy's off-diagonal terms, which G₀W₀ usually leaves out, are included here. They change its band gap by −0.12 eV, and that figure may be off by an amount that isn't measured for this crystal."]}}]}, "notes_on_the_results": {"notes_on_several_methods": [{"methods": ["LDA", "BLYP", "PBE", "PBEsol in our DFT code, on the structure from PBEsol", "revPBE", "RPBE", "PBE+D3", "revPBE+D3", "r²SCAN in our DFT code, on the structure from r²SCAN", "r²SCAN+D3"], "note": "The k-mesh may be coarse for the vibrations. It wasn't refined further, since a small error in their forces would change the static permittivity by under 4%."}]}}